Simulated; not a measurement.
{"formula": "LuPO4", "space_group": "I4_1/amd", "property": "formation and cohesive energy", "units": {"formation energy": "eV per atom"}, "notes": ["A measured enthalpy of formation is usually for about 298 K, and from the elements in their standard states. It includes zero-point motion and the heat that the compound and its elements take up from 0 K, which a calculated formation energy leaves out.", "The measured volume is a single paper's, mostly at room temperature, and other papers' can differ from it by 1 or 2%.", "The starting structure is a measured one from the Crystallography Open Database, with 12 atoms in the primitive cell.", "A method without structure_from relaxed the crystal itself. Its time sums all of its runs on this crystal, with any search of magnetic orders. A method with structure_from starts from that ground state, whose runs its time leaves out, and so does one with relaxed_again_from, which then relaxes the crystal by its own method. Runs on elements and free atoms, which many crystals share, are mostly left out too. Machines differ, so like runs' times can differ severalfold. K-points are counted before symmetry."], "measured": [{"quantity": "enthalpy of formation", "value": -3.378, "conditions": "at 298 K, by oxide-melt solution calorimetry, taken here to be of the form with space group I4_1/amd", "source": "quoted by Gysi et al., Chemical Geology, 2021", "remark": "Measured enthalpies take phosphorus as white or red, and white lies well above the black form that is calculated."}], "calculated": {"the local density approximation": [{"method": "LDA", "program": "our DFT code", "notes": ["Its PAW files were made for PBE, and in tests two programs' LDA formation energies typically differed by 0.01 eV per atom, and by 0.02 in oxides."], "values": {"formation energy": -3.365}, "minus_measured": {"formation energy": 0.013}, "volume_above_measured_percent": -3.4, "vCPU_hours": 0.031, "longest_run": "Our DFT code, LDA relaxation (12 atoms, 4×4×4 k-mesh, 7 steps): 8 s on 4 vCPUs (Intel Xeon)"}], "GGAs": [{"method": "BLYP", "program": "our DFT code", "values": {"formation energy": -3.007}, "minus_measured": {"formation energy": 0.371}, "volume_above_measured_percent": 5.8, "vCPU_hours": 0.041, "longest_run": "Our DFT code, BLYP single point (12 atoms, 256 k-points): 9 s on 4 vCPUs (Intel Xeon)"}, {"method": "PBE", "program": "our DFT code", "values": {"formation energy": -2.96}, "minus_measured": {"formation energy": 0.418}, "volume_above_measured_percent": 3.4, "vCPU_hours": 0.033, "longest_run": "Our DFT code, PBE relaxation (12 atoms, 4×4×4 k-mesh, 7 steps): 7 s on 4 vCPUs (AMD EPYC)"}, {"method": "PBEsol", "program": "our DFT code", "values": {"formation energy": -3.073}, "minus_measured": {"formation energy": 0.305}, "volume_above_measured_percent": -0.2, "vCPU_hours": 0.032, "longest_run": "Our DFT code, PBEsol single point with band energies (12 atoms, 4×4×4 k-mesh, bands at 50 k-points): 8 s on 4 vCPUs (Intel Xeon)"}, {"method": "revPBE", "program": "our DFT code", "values": {"formation energy": -2.793}, "minus_measured": {"formation energy": 0.585}, "volume_above_measured_percent": 5.9, "vCPU_hours": 0.037, "longest_run": "Our DFT code, revPBE relaxation (12 atoms, 4×4×4 k-mesh, 7 steps): 6 s on 4 vCPUs (AMD EPYC)"}, {"method": "RPBE", "program": "our DFT code", "values": {"formation energy": -2.778}, "minus_measured": {"formation energy": 0.6}, "volume_above_measured_percent": 6.8, "vCPU_hours": 0.033, "longest_run": "Our DFT code, RPBE relaxation (12 atoms, 4×4×4 k-mesh, 7 steps): 6 s on 4 vCPUs (AMD EPYC)"}], "GGAs with dispersion forces": [{"method": "BEEF-vdW", "program": "VASP 6.6.1", "values": {"formation energy": -2.984}, "minus_measured": {"formation energy": 0.394}, "volume_above_measured_percent": 4.3}, {"method": "optB86b-vdW", "program": "VASP 6.6.1", "values": {"formation energy": -3.136}, "minus_measured": {"formation energy": 0.242}, "volume_above_measured_percent": 1.2}, {"method": "optB88-vdW", "program": "VASP 6.6.1", "values": {"formation energy": -3.19}, "minus_measured": {"formation energy": 0.188}, "volume_above_measured_percent": 1.9}, {"method": "PBE+D3", "program": "our DFT code", "values": {"formation energy": -3.035}, "minus_measured": {"formation energy": 0.343}, "volume_above_measured_percent": 1.3, "vCPU_hours": 0.028, "longest_run": "Our DFT code, PBE+D3 relaxation (12 atoms, 4×4×4 k-mesh, 6 steps): 6 s on 4 vCPUs (AMD EPYC)"}, {"method": "rev-vdW-DF2", "program": "VASP 6.6.1", "values": {"formation energy": -3.118}, "minus_measured": {"formation energy": 0.26}, "volume_above_measured_percent": 1.2}, {"method": "revPBE+D3", "program": "our DFT code", "values": {"formation energy": -2.94}, "minus_measured": {"formation energy": 0.438}, "volume_above_measured_percent": 1.5, "vCPU_hours": 0.033, "longest_run": "Our DFT code, revPBE+D3 single point with band energies (12 atoms, 4×4×4 k-mesh, bands at 50 k-points): 8 s on 4 vCPUs (Intel Xeon)"}, {"method": "rVV10", "program": "VASP 6.6.1", "values": {"formation energy": -3.101}, "minus_measured": {"formation energy": 0.277}, "volume_above_measured_percent": 3.5}, {"method": "vdW-DF-cx", "program": "VASP 6.6.1", "values": {"formation energy": -3.091}, "minus_measured": {"formation energy": 0.287}, "volume_above_measured_percent": 0.4}, {"method": "vdW-DF2", "program": "VASP 6.6.1", "values": {"formation energy": -3.131}, "minus_measured": {"formation energy": 0.247}, "volume_above_measured_percent": 6.7}, {"method": "vdW-DF3-opt2", "program": "VASP 6.6.1", "values": {"formation energy": -3.154}, "minus_measured": {"formation energy": 0.224}, "volume_above_measured_percent": 0.9}], "meta-GGAs": [{"method": "LAK", "program": "VASP 6.6.1", "values": {"formation energy": -3.269}, "minus_measured": {"formation energy": 0.109}, "volume_above_measured_percent": 1.7, "notes_on_the_results": {"notes": ["Its formation energy is from hcp Lu (space group P6_3/mmc, ferromagnetic in LAK, unlike the real metal), black P (space group Cmce; measured enthalpies usually start from red P or else from white P, which lies higher) and O₂ molecules."]}}, {"method": "MS2", "program": "VASP 6.6.1", "values": {"formation energy": -3.06}, "minus_measured": {"formation energy": 0.318}, "volume_above_measured_percent": 0.3}, {"method": "r²SCAN", "program": "our DFT code", "values": {"formation energy": -3.261}, "minus_measured": {"formation energy": 0.117}, "volume_above_measured_percent": 0.2, "vCPU_hours": 0.046, "longest_run": "Our DFT code, r²SCAN single point (12 atoms, 4×4×4 k-mesh, spin-polarised): 9 s on 4 vCPUs (AMD EPYC)", "notes_on_the_results": {"notes": ["Its formation energy is from hcp Lu (space group P6_3/mmc, ferromagnetic in r²SCAN, unlike the real metal; the moments lower it by about 25 meV per atom), black P (space group Cmce; measured enthalpies usually start from red P or else from white P, which lies higher) and O₂ molecules."]}}, {"method": "r²SCAN", "program": "VASP 6.6.1", "values": {"formation energy": -3.256}, "minus_measured": {"formation energy": 0.122}, "volume_above_measured_percent": 0.6, "notes_on_the_results": {"notes": ["Its formation energy is from hcp Lu (space group P6_3/mmc, ferromagnetic in r²SCAN, unlike the real metal; the moments lower it by about 25 meV per atom), black P (space group Cmce; measured enthalpies usually start from red P or else from white P, which lies higher) and O₂ molecules."]}}, {"method": "r²SCAN+D3", "program": "our DFT code", "values": {"formation energy": -3.301}, "minus_measured": {"formation energy": 0.077}, "volume_above_measured_percent": -0.7, "vCPU_hours": 0.034, "longest_run": "Our DFT code, r²SCAN+D3 relaxation (12 atoms, 4×4×4 k-mesh, 5 steps): 7 s on 4 vCPUs (AMD EPYC)", "notes_on_the_results": {"notes": ["Its formation energy is from hcp Lu (space group P6_3/mmc, ferromagnetic in r²SCAN+D3, unlike the real metal; the moments lower it by about 25 meV per atom), black P (space group Cmce; measured enthalpies usually start from red P or else from white P, which lies higher) and O₂ molecules."]}}, {"method": "r²SCAN+D4", "program": "our DFT code", "values": {"formation energy": -3.31}, "minus_measured": {"formation energy": 0.068}, "volume_above_measured_percent": -0.6, "vCPU_hours": 0.033, "longest_run": "Our DFT code, r²SCAN+D4 relaxation (12 atoms, 4×4×4 k-mesh, 6 steps): 8 s on 4 vCPUs (AMD EPYC)", "notes_on_the_results": {"notes": ["Its formation energy is from hcp Lu (space group P6_3/mmc, ferromagnetic in r²SCAN+D4, unlike the real metal; the moments lower it by about 25 meV per atom), black P (space group Cmce; measured enthalpies usually start from red P or else from white P, which lies higher) and O₂ molecules."]}}, {"method": "r²SCAN+rVV10", "program": "our DFT code", "values": {"formation energy": -3.32}, "minus_measured": {"formation energy": 0.058}, "volume_above_measured_percent": -0.8, "vCPU_hours": 0.048, "longest_run": "Our DFT code, r²SCAN+rVV10 single point with band energies (12 atoms, 4×4×4 k-mesh, bands at 3 k-points): 14 s on 4 vCPUs (AMD EPYC 7R43)", "notes_on_the_results": {"notes": ["Its formation energy is from hcp Lu (space group P6_3/mmc, ferromagnetic in r²SCAN+rVV10, unlike the real metal; the moments lower it by about 25 meV per atom), black P (space group Cmce; measured enthalpies usually start from red P or else from white P, which lies higher) and O₂ molecules."]}}, {"method": "SCAN", "program": "VASP 6.6.1", "values": {"formation energy": -3.275}, "minus_measured": {"formation energy": 0.103}, "volume_above_measured_percent": -0.5, "notes_on_the_results": {"notes": ["Its formation energy is from hcp Lu (space group P6_3/mmc, ferromagnetic in SCAN, unlike the real metal), black P (space group Cmce; measured enthalpies usually start from red P or else from white P, which lies higher) and O₂ molecules."]}}], "hybrid functionals": [{"method": "B3LYP", "program": "our DFT code", "values": {"formation energy": -3.218}, "minus_measured": {"formation energy": 0.16}, "volume_above_measured_percent": 3.0, "vCPU_hours": 0.16, "longest_run": "Our DFT code, B3LYP relaxation (12 atoms, 3×3×3 k-mesh, 6 steps): 14 s on 16 vCPUs (AMD EPYC)", "notes_on_the_results": {"notes": ["Its formation energy is from hcp Lu (space group P6_3/mmc, ferromagnetic in the lowest state that our search found in B3LYP, unlike the real metal), black P (space group Cmce; measured enthalpies usually start from red P or else from white P, which lies higher) and O₂ molecules."]}}, {"method": "HSE06", "program": "our DFT code", "values": {"formation energy": -3.14}, "minus_measured": {"formation energy": 0.238}, "volume_above_measured_percent": 1.0, "vCPU_hours": 0.17, "longest_run": "Our DFT code, HSE06 relaxation (12 atoms, 3×3×3 k-mesh, 5 steps): 14 s on 16 vCPUs (AMD EPYC)", "notes_on_the_results": {"notes": ["Its formation energy is from hcp Lu (space group P6_3/mmc, ferromagnetic in the lowest state that our search found in HSE06, unlike the real metal; the moments lower it by about 45 meV per atom), black P (space group Cmce; measured enthalpies usually start from red P or else from white P, which lies higher) and O₂ molecules."]}}, {"method": "HSE06+D3", "program": "our DFT code", "values": {"formation energy": -3.214}, "minus_measured": {"formation energy": 0.164}, "volume_above_measured_percent": -1.1, "vCPU_hours": 0.16, "longest_run": "Our DFT code, HSE06 single point with band energies (12 atoms, 45 k-points, bands at 2 k-points): 12 s on 16 vCPUs (AMD EPYC)", "notes_on_the_results": {"notes": ["Its formation energy is from hcp Lu (space group P6_3/mmc, ferromagnetic in the lowest state that our search found in HSE06+D3, unlike the real metal; the moments lower it by about 45 meV per atom), black P (space group Cmce; measured enthalpies usually start from red P or else from white P, which lies higher) and O₂ molecules."]}}, {"method": "HSEsol", "program": "our DFT code", "values": {"formation energy": -3.243}, "minus_measured": {"formation energy": 0.135}, "volume_above_measured_percent": -1.5, "vCPU_hours": 0.22, "longest_run": "Our DFT code, HSEsol relaxation (12 atoms, 3×3×3 k-mesh, 4 steps): 25 s on 16 vCPUs (AMD EPYC)", "notes_on_the_results": {"notes": ["Its formation energy is from hcp Lu (space group P6_3/mmc, ferromagnetic in the lowest state that our search found in HSEsol, unlike the real metal), black P (space group Cmce; measured enthalpies usually start from red P or else from white P, which lies higher) and O₂ molecules."]}}, {"method": "PBE0", "program": "our DFT code", "values": {"formation energy": -3.15}, "minus_measured": {"formation energy": 0.228}, "volume_above_measured_percent": 1.0, "vCPU_hours": 0.2, "longest_run": "Our DFT code, PBE0 single point with band energies (12 atoms, 32 k-points, bands at 1 k-point): 20 s on 16 vCPUs (Intel Xeon)", "notes_on_the_results": {"notes": ["Its formation energy is from hcp Lu (space group P6_3/mmc, ferromagnetic in the lowest state that our search found in PBE0, unlike the real metal), black P (space group Cmce; measured enthalpies usually start from red P or else from white P, which lies higher) and O₂ molecules."]}}, {"method": "r²SCAN0", "program": "our DFT code", "values": {"formation energy": -3.347}, "minus_measured": {"formation energy": 0.031}, "volume_above_measured_percent": -0.8, "vCPU_hours": 0.25, "longest_run": "Our DFT code, r²SCAN0 relaxation (12 atoms, 3×3×3 k-mesh, 6 steps): 28 s on 16 vCPUs (AMD EPYC)", "notes_on_the_results": {"notes": ["Its formation energy is from hcp Lu (space group P6_3/mmc, ferromagnetic in the lowest state that our search found in r²SCAN0, unlike the real metal), black P (space group Cmce; measured enthalpies usually start from red P or else from white P, which lies higher) and O₂ molecules."]}}, {"method": "r²SCANh", "program": "our DFT code", "values": {"formation energy": -3.298}, "minus_measured": {"formation energy": 0.08}, "volume_above_measured_percent": -0.2, "vCPU_hours": 0.13, "longest_run": "Our DFT code, r²SCANh relaxation (12 atoms, 3×3×3 k-mesh, 5 steps): 10 s on 16 vCPUs (AMD EPYC)", "notes_on_the_results": {"notes": ["Its formation energy is from hcp Lu (space group P6_3/mmc, ferromagnetic in the lowest state that our search found in r²SCANh, unlike the real metal), black P (space group Cmce; measured enthalpies usually start from red P or else from white P, which lies higher) and O₂ molecules."]}}]}, "without_a_value": [{"methods": ["AM05 in VASP"], "why": "It ran, and gave no value of this that we count. Its report says: Elemental O couldn't be calculated in AM05, so there is no formation energy."}, {"methods": ["revTPSS in VASP"], "why": "Our set-up doesn't run it."}, {"methods": ["OFR2 in VASP"], "why": "Our set-up doesn't run it."}], "notes_on_the_results": {"notes_on_several_methods": [{"methods": ["LDA", "BLYP", "PBE", "PBEsol", "revPBE", "RPBE", "BEEF-vdW", "optB86b-vdW", "optB88-vdW", "PBE+D3", "rev-vdW-DF2", "revPBE+D3", "rVV10", "vdW-DF-cx", "vdW-DF2", "vdW-DF3-opt2", "MS2"], "note": "Its formation energy is from hcp Lu (space group P6_3/mmc), black P (space group Cmce; measured enthalpies usually start from red P or else from white P, which lies higher) and O₂ molecules."}]}}